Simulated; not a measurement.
{"formula": "CoCO3", "space_group": "R-3c", "property": "cell", "units": {"volume": "Å³ per atom", "a": "Å", "c": "Å"}, "notes": ["The measured volume is a single paper's, mostly at room temperature, and other papers' can differ from it by 1 or 2%.", "A calculated cell leaves out zero-point and thermal expansion, unless its method names them.", "The starting structure is a measured one from the Crystallography Open Database, with 10 atoms in the primitive cell.", "The ground states with a U are in r²SCAN+U (U = 2.3 eV on Co) and PBE+U (U = 3.32 eV on Co).", "Each ground state has the lowest of a few collinear magnetic orders, which needn't be the real crystal's.", "A method without structure_from relaxed the crystal itself. Its time sums all of its runs on this crystal, with any search of magnetic orders. A method with structure_from starts from that ground state, whose runs its time leaves out, and so does one with relaxed_again_from, which then relaxes the crystal by its own method. Runs on elements and free atoms, which many crystals share, are mostly left out too. Machines differ, so like runs' times can differ severalfold. K-points are counted before symmetry."], "notes_on_several_methods": [{"methods": ["LDA", "AM05", "PBEsol"], "note": "The ground state's runs didn't search the filling of the open d or f shell, so a state of lower energy, perhaps with a gap, may have been missed."}], "caution": "Some of these results are doubtful; see the notes after them.", "measured": [{"quantity": "volume", "value": 9.39, "conditions": "at an unlisted temperature", "source": "Pertlik, Acta Crystallographica C, 1986; COD 9007713"}, {"quantity": "a", "value": 4.662, "conditions": "at an unlisted temperature", "source": "Pertlik, Acta Crystallographica C, 1986; COD 9007713"}, {"quantity": "c", "value": 14.963, "conditions": "at an unlisted temperature", "source": "Pertlik, Acta Crystallographica C, 1986; COD 9007713"}], "calculated": {"learned potentials": [{"method": "PET-OMATPES (a learned potential that was trained on r²SCAN), at its own relaxed structure and not DFT's", "program": "UPET 0.3.1; MACE 0.3.16; ASE 3.30", "calculation": "a look by learned potentials", "values": {"volume": 9.26}, "minus_measured": {"volume": -0.13}, "vCPU_hours": 0.33, "longest_run": "The learned potentials MACE-MPA-0, PET-MAD, PET-OMat and PET-OMATPES, relaxation in each (8 atoms): 48 s on 4 vCPUs (AMD EPYC)"}], "the local density approximation": [{"method": "LDA", "program": "our DFT code", "values": {"volume": 8.41, "a": 4.528, "c": 14.204}, "minus_measured": {"volume": -0.98, "a": -0.134, "c": -0.759}, "volume_above_measured_percent": -10.4, "magnetic_order": "antiferromagnetic", "vCPU_hours": 2.4, "longest_run": "Our DFT code, LDA relaxation (10 atoms, 480 k-points, spin-polarised, 22 steps): 2.9 min on 16 vCPUs (AMD EPYC)"}], "GGAs": [{"method": "AM05", "program": "VASP 6.6.1", "values": {"volume": 9.02, "a": 4.61, "c": 14.708}, "minus_measured": {"volume": -0.37, "a": -0.052, "c": -0.255}, "volume_above_measured_percent": -3.9, "magnetic_order": "ferromagnetic, undecided"}, {"method": "BLYP", "program": "our DFT code", "values": {"volume": 9.91, "a": 4.737, "c": 15.295}, "minus_measured": {"volume": 0.52, "a": 0.075, "c": 0.332}, "volume_above_measured_percent": 5.5, "magnetic_order": "antiferromagnetic", "vCPU_hours": 0.25, "longest_run": "Our DFT code, BLYP single point (10 atoms, 432 k-points, spin-polarised): 27 s on 4 vCPUs (Intel Xeon)"}, {"method": "PBE", "program": "VASP 6.6.1", "values": {"volume": 9.55, "a": 4.69, "c": 15.042}, "minus_measured": {"volume": 0.16, "a": 0.028, "c": 0.079}, "volume_above_measured_percent": 1.7, "magnetic_order": "antiferromagnetic"}, {"method": "PBE", "program": "our DFT code", "values": {"volume": 9.55, "a": 4.69, "c": 15.039}, "minus_measured": {"volume": 0.16, "a": 0.028, "c": 0.076}, "volume_above_measured_percent": 1.7, "magnetic_order": "antiferromagnetic", "vCPU_hours": 0.31, "longest_run": "Our DFT code, PBE relaxation (10 atoms, 200 k-points, spin-polarised, 5 steps): 53 s on 4 vCPUs (Intel Xeon)"}, {"method": "PBEsol", "program": "our DFT code", "values": {"volume": 8.98, "a": 4.614, "c": 14.618}, "minus_measured": {"volume": -0.41, "a": -0.048, "c": -0.345}, "volume_above_measured_percent": -4.3, "magnetic_order": "antiferromagnetic", "vCPU_hours": 3.5, "longest_run": "Our DFT code, PBEsol relaxation (20 atoms, 490 k-points, spin-polarised, 7 steps): 5.5 min on 16 vCPUs (Intel Xeon)"}, {"method": "PBEsol", "program": "VASP 6.6.1", "values": {"volume": 9.0, "a": 4.616, "c": 14.634}, "minus_measured": {"volume": -0.39, "a": -0.046, "c": -0.329}, "volume_above_measured_percent": -4.1, "magnetic_order": "antiferromagnetic"}, {"method": "revPBE", "program": "our DFT code", "values": {"volume": 9.89, "a": 4.73, "c": 15.318}, "minus_measured": {"volume": 0.5, "a": 0.068, "c": 0.355}, "volume_above_measured_percent": 5.4, "magnetic_order": "antiferromagnetic", "vCPU_hours": 0.32, "longest_run": "Our DFT code, revPBE single point with band energies (10 atoms, 432 k-points, bands at 63 k-points, spin-polarised): 49 s on 4 vCPUs (Intel Xeon)"}, {"method": "RPBE", "program": "our DFT code", "values": {"volume": 10.02, "a": 4.746, "c": 15.419}, "minus_measured": {"volume": 0.63, "a": 0.084, "c": 0.456}, "volume_above_measured_percent": 6.8, "magnetic_order": "antiferromagnetic", "vCPU_hours": 0.3, "longest_run": "Our DFT code, RPBE single point (10 atoms, 432 k-points, spin-polarised): 51 s on 4 vCPUs (Intel Xeon)"}, {"method": "PBEsol, at 300 K with vibrations, on the crystal relaxed again in that", "program": "Our DFT code; the learned potential PET-OMat", "relaxed_again_from": "r²SCAN+U", "calculation": "quasi-harmonic phonons", "magnetic_order_of_its_ground_state": "antiferromagnetic", "notes": ["Learned potentials only chose its wavevectors and screened its stability."], "values": {"volume": 9.16}, "details": {"volume": "and 9.03 without them"}, "minus_measured": {"volume": -0.23}, "vCPU_hours": 4.0, "longest_run": "Our DFT code, PBEsol single point (20 atoms, 144 k-points, spin-polarised): 72 s on 16 vCPUs (Intel Xeon)"}], "GGAs with dispersion forces": [{"method": "BEEF-vdW", "program": "VASP 6.6.1", "values": {"volume": 9.78, "a": 4.723, "c": 15.194}, "minus_measured": {"volume": 0.39, "a": 0.061, "c": 0.231}, "volume_above_measured_percent": 4.2, "magnetic_order": "antiferromagnetic"}, {"method": "optB86b-vdW", "program": "VASP 6.6.1", "values": {"volume": 9.22, "a": 4.658, "c": 14.723}, "minus_measured": {"volume": -0.17, "a": -0.004, "c": -0.24}, "volume_above_measured_percent": -1.8, "magnetic_order": "antiferromagnetic"}, {"method": "optB88-vdW", "program": "VASP 6.6.1", "values": {"volume": 9.34, "a": 4.676, "c": 14.803}, "minus_measured": {"volume": -0.05, "a": 0.014, "c": -0.16}, "volume_above_measured_percent": -0.5, "magnetic_order": "antiferromagnetic"}, {"method": "PBE+D3", "program": "our DFT code", "caution": "Some of these results are doubtful; see the notes after them.", "values": {"volume": 9.34, "a": 4.669, "c": 14.835}, "minus_measured": {"volume": -0.05, "a": 0.007, "c": -0.128}, "volume_above_measured_percent": -0.5, "magnetic_order": "antiferromagnetic", "vCPU_hours": 0.31, "longest_run": "Our DFT code, PBE+D3 relaxation (10 atoms, 200 k-points, spin-polarised, 5 steps): 52 s on 4 vCPUs (Intel Xeon)"}, {"method": "rev-vdW-DF2", "program": "VASP 6.6.1", "values": {"volume": 9.26, "a": 4.659, "c": 14.777}, "minus_measured": {"volume": -0.13, "a": -0.003, "c": -0.186}, "volume_above_measured_percent": -1.4, "magnetic_order": "antiferromagnetic"}, {"method": "revPBE+D3", "program": "our DFT code", "caution": "Some of these results are doubtful; see the notes after them.", "values": {"volume": 9.42, "a": 4.687, "c": 14.854}, "minus_measured": {"volume": 0.03, "a": 0.025, "c": -0.109}, "volume_above_measured_percent": 0.3, "magnetic_order": "antiferromagnetic", "vCPU_hours": 0.24, "longest_run": "Our DFT code, revPBE+D3 single point (10 atoms, 448 k-points, spin-polarised): 29 s on 4 vCPUs (Intel Xeon)"}, {"method": "rVV10", "program": "VASP 6.6.1", "values": {"volume": 9.5, "a": 4.699, "c": 14.911}, "minus_measured": {"volume": 0.11, "a": 0.037, "c": -0.052}, "volume_above_measured_percent": 1.2, "magnetic_order": "antiferromagnetic"}, {"method": "vdW-DF-cx", "program": "VASP 6.6.1", "values": {"volume": 9.13, "a": 4.641, "c": 14.679}, "minus_measured": {"volume": -0.26, "a": -0.021, "c": -0.284}, "volume_above_measured_percent": -2.8, "magnetic_order": "antiferromagnetic"}, {"method": "vdW-DF2", "program": "VASP 6.6.1", "values": {"volume": 10.02, "a": 4.766, "c": 15.273}, "minus_measured": {"volume": 0.63, "a": 0.104, "c": 0.31}, "volume_above_measured_percent": 6.7, "magnetic_order": "antiferromagnetic"}, {"method": "vdW-DF3-opt2", "program": "VASP 6.6.1", "values": {"volume": 9.18, "a": 4.653, "c": 14.692}, "minus_measured": {"volume": -0.21, "a": -0.009, "c": -0.271}, "volume_above_measured_percent": -2.2, "magnetic_order": "antiferromagnetic"}], "meta-GGAs": [{"method": "LAK", "program": "VASP 6.6.1", "values": {"volume": 9.53, "a": 4.694, "c": 14.99}, "minus_measured": {"volume": 0.14, "a": 0.032, "c": 0.027}, "volume_above_measured_percent": 1.5, "magnetic_order": "antiferromagnetic"}, {"method": "MS2", "program": "VASP 6.6.1", "values": {"volume": 9.3, "a": 4.667, "c": 14.792}, "minus_measured": {"volume": -0.09, "a": 0.005, "c": -0.171}, "volume_above_measured_percent": -0.9, "magnetic_order": "antiferromagnetic"}, {"method": "revTPSS", "program": "VASP 6.6.1", "values": {"volume": 9.33, "a": 4.675, "c": 14.779}, "minus_measured": {"volume": -0.06, "a": 0.013, "c": -0.184}, "volume_above_measured_percent": -0.7, "magnetic_order": "antiferromagnetic"}, {"method": "r²SCAN", "program": "our DFT code", "values": {"volume": 9.26, "a": 4.655, "c": 14.797}, "minus_measured": {"volume": -0.13, "a": -0.007, "c": -0.166}, "volume_above_measured_percent": -1.4, "magnetic_order": "antiferromagnetic", "vCPU_hours": 0.4, "longest_run": "Our DFT code, r²SCAN single point (20 atoms, 64 k-points, spin-polarised, light settings): 38 s on 4 vCPUs (Intel Xeon)"}, {"method": "r²SCAN", "program": "VASP 6.6.1", "values": {"volume": 9.25, "a": 4.651, "c": 14.812}, "minus_measured": {"volume": -0.14, "a": -0.011, "c": -0.151}, "volume_above_measured_percent": -1.5, "magnetic_order": "antiferromagnetic"}, {"method": "r²SCAN+D3", "program": "our DFT code", "caution": "Some of these results are doubtful; see the notes after them.", "values": {"volume": 9.17, "a": 4.646, "c": 14.716}, "minus_measured": {"volume": -0.22, "a": -0.016, "c": -0.247}, "volume_above_measured_percent": -2.3, "magnetic_order": "antiferromagnetic", "vCPU_hours": 0.34, "longest_run": "Our DFT code, r²SCAN+D3 relaxation (10 atoms, 108 k-points, spin-polarised, 5 steps): 44 s on 4 vCPUs (Intel Xeon)"}, {"method": "r²SCAN+D4", "program": "our DFT code", "values": {"volume": 9.18, "a": 4.647, "c": 14.727}, "minus_measured": {"volume": -0.21, "a": -0.015, "c": -0.236}, "volume_above_measured_percent": -2.2, "magnetic_order": "antiferromagnetic", "vCPU_hours": 0.34, "longest_run": "Our DFT code, r²SCAN+D4 single point (10 atoms, 448 k-points, spin-polarised): 54 s on 4 vCPUs (Intel Xeon)"}, {"method": "r²SCAN+rVV10", "program": "our DFT code", "values": {"volume": 9.14, "a": 4.644, "c": 14.675}, "minus_measured": {"volume": -0.25, "a": -0.018, "c": -0.288}, "volume_above_measured_percent": -2.7, "magnetic_order": "antiferromagnetic", "vCPU_hours": 0.43, "longest_run": "Our DFT code, r²SCAN+rVV10 single point (10 atoms, 448 k-points, spin-polarised): 40 s on 4 vCPUs (Intel Xeon)"}], "functionals with a Hubbard U": [{"method": "PBE+U", "program": "our DFT code", "values": {"volume": 9.75, "a": 4.722, "c": 15.143}, "minus_measured": {"volume": 0.36, "a": 0.06, "c": 0.18}, "volume_above_measured_percent": 3.8, "magnetic_order": "antiferromagnetic", "vCPU_hours": 1.3, "longest_run": "Our DFT code, PBE+U single point (10 atoms, 108 k-points, spin-polarised): 4.5 min on 4 vCPUs (Intel Xeon)"}, {"method": "r²SCAN+U", "program": "our DFT code", "values": {"volume": 9.37, "a": 4.673, "c": 14.861}, "minus_measured": {"volume": -0.02, "a": 0.011, "c": -0.102}, "volume_above_measured_percent": -0.2, "magnetic_order": "antiferromagnetic", "vCPU_hours": 2.3, "longest_run": "Our DFT code, r²SCAN+U relaxation (10 atoms, 100 k-points, spin-polarised, 12 steps): 10 min on 4 vCPUs (Intel Xeon)"}, {"method": "r²SCAN+U, at 300 K with vibrations", "program": "Our DFT code; the learned potential PET-OMat", "structure_from": "r²SCAN+U", "calculation": "quasi-harmonic phonons", "magnetic_order_of_its_ground_state": "antiferromagnetic", "notes": ["Learned potentials only chose its wavevectors and screened its stability."], "values": {"volume": 9.5}, "details": {"volume": "and 9.37 without them"}, "minus_measured": {"volume": 0.11}, "vCPU_hours": 4.9, "longest_run": "Our DFT code, r²SCAN+U single point (20 atoms, 72 k-points, spin-polarised): 1.9 min on 16 vCPUs (Intel Xeon)"}], "hybrid functionals": [{"method": "B3LYP", "program": "our DFT code", "values": {"volume": 9.65, "a": 4.695, "c": 15.166}, "minus_measured": {"volume": 0.26, "a": 0.033, "c": 0.203}, "volume_above_measured_percent": 2.8, "magnetic_order": "antiferromagnetic", "vCPU_hours": 1.1, "longest_run": "Our DFT code, B3LYP relaxation (10 atoms, 4×4×4 k-mesh, spin-polarised, 6 steps): 48 s on 16 vCPUs (Intel Xeon)"}, {"method": "HSE06", "program": "our DFT code", "values": {"volume": 9.4, "a": 4.66, "c": 14.995}, "minus_measured": {"volume": 0.01, "a": -0.002, "c": 0.032}, "volume_above_measured_percent": 0.1, "magnetic_order": "antiferromagnetic", "vCPU_hours": 2.8, "longest_run": "Our DFT code, HSE06 relaxation (10 atoms, 4×4×4 k-mesh, spin-polarised, 4 steps): 4.9 min on 16 vCPUs (AMD EPYC)"}, {"method": "HSE06+D3", "program": "our DFT code", "caution": "Some of these results are doubtful; see the notes after them.", "values": {"volume": 9.22, "a": 4.642, "c": 14.822}, "minus_measured": {"volume": -0.17, "a": -0.02, "c": -0.141}, "volume_above_measured_percent": -1.8, "magnetic_order": "antiferromagnetic", "vCPU_hours": 3.2, "longest_run": "Our DFT code, HSE06+D3 relaxation (10 atoms, 4×4×4 k-mesh, spin-polarised, 6 steps): 4.3 min on 16 vCPUs (AMD EPYC)"}, {"method": "HSEsol", "program": "our DFT code", "values": {"volume": 9.05, "a": 4.618, "c": 14.702}, "minus_measured": {"volume": -0.34, "a": -0.044, "c": -0.261}, "volume_above_measured_percent": -3.6, "magnetic_order": "antiferromagnetic", "vCPU_hours": 1.7, "longest_run": "Our DFT code, HSEsol relaxation (10 atoms, 4×4×4 k-mesh, spin-polarised, 4 steps): 1.7 min on 16 vCPUs (Intel Xeon)"}, {"method": "PBE0", "program": "our DFT code", "values": {"volume": 9.39, "a": 4.659, "c": 14.977}, "minus_measured": {"volume": 0.0, "a": -0.003, "c": 0.014}, "volume_above_measured_percent": 0.0, "magnetic_order": "antiferromagnetic", "vCPU_hours": 0.87, "longest_run": "Our DFT code, PBE0 relaxation (10 atoms, 4×4×4 k-mesh, spin-polarised, 6 steps): 31 s on 16 vCPUs (AMD EPYC)"}, {"method": "r²SCAN0", "program": "our DFT code", "values": {"volume": 9.21, "a": 4.637, "c": 14.842}, "minus_measured": {"volume": -0.18, "a": -0.025, "c": -0.121}, "volume_above_measured_percent": -1.9, "magnetic_order": "antiferromagnetic", "vCPU_hours": 1.2, "longest_run": "Our DFT code, r²SCAN0 single point (10 atoms, 4×4×4 k-mesh, spin-polarised): 50 s on 16 vCPUs (AMD EPYC)"}, {"method": "r²SCANh", "program": "our DFT code", "values": {"volume": 9.24, "a": 4.647, "c": 14.826}, "minus_measured": {"volume": -0.15, "a": -0.015, "c": -0.137}, "volume_above_measured_percent": -1.5, "magnetic_order": "antiferromagnetic", "vCPU_hours": 1.1, "longest_run": "Our DFT code, r²SCANh single point (10 atoms, 4×4×4 k-mesh, spin-polarised): 70 s on 16 vCPUs (AMD EPYC)"}]}, "without_a_value": [{"methods": ["SCAN in VASP"], "why": "Our set-up doesn't run it."}, {"methods": ["r²SCAN-L in VASP"], "why": "Our set-up doesn't run it."}, {"methods": ["OFR2 in VASP"], "why": "Our set-up doesn't run it."}, {"methods": ["AFQMC on the volume"], "why": "Our set-up doesn't run it: As it's set up here, AFQMC walks closed shells at one k-point, so it takes only an insulator without moments, and this crystal isn't one."}], "notes_on_the_results": {"notes_on_several_methods": [{"methods": ["PBE+D3", "revPBE+D3", "r²SCAN+D3", "HSE06+D3"], "note": "D3's coefficients change steeply with this crystal's size, which may have given it a false cell, energy, modulus or magnetic order."}]}}